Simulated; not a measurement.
{"formula": "Li2ZrO3", "space_group": "C2/c", "property": "formation and cohesive energy", "units": {"formation energy": "eV per atom", "cohesive energy": "eV per atom"}, "notes": ["A measured enthalpy of formation is usually for about 298 K, and from the elements in their standard states. It includes zero-point motion and the heat that the compound and its elements take up from 0 K, which a calculated formation energy leaves out.", "The starting structure is a calculated one from the Materials Project, with 12 atoms in the primitive cell.", "A method without structure_from relaxed the crystal itself. Its time sums all of its runs on this crystal, with any search of magnetic orders. A method with structure_from starts from that ground state, whose runs its time leaves out, and so does one with relaxed_again_from, which then relaxes the crystal by its own method. Runs on elements and free atoms, which many crystals share, are mostly left out too. Machines differ, so like runs' times can differ severalfold. K-points are counted before symmetry."], "measured": [{"quantity": "enthalpy of formation", "value": -3.069, "conditions": "at 298 K, by solution calorimetry, taken here to be of the form with space group C2/c", "source": "Samui et al., Journal of Chemical Thermodynamics, 2021"}, {"quantity": "cohesive energy", "value": 5.95, "conditions": "as an enthalpy, which we made from the first enthalpy of formation above and the elements' measured enthalpies of atomisation at 298 K", "source": "for the elements, Cox et al., CODATA Key Values for Thermodynamics, 1989; McBride et al., NASA Glenn Coefficients for Calculating Thermodynamic Properties of Individual Species, 2002", "remark": "Vibrations, and the free atoms' spin–orbit coupling, usually put such a value below the cohesive energy that is calculated without them, most of all with light or with heavy elements."}], "calculated": {"learned potentials": [{"method": "MACE-MPA-0 (a learned potential that was trained on PBE), at its own relaxed structure and not DFT's", "program": "UPET 0.3.1; MACE 0.3.16; ASE 3.30", "values": {"formation energy": -2.649}, "minus_measured": {"formation energy": 0.42}, "vCPU_hours": 0.58, "longest_run": "The learned potentials MACE-MPA-0, PET-MAD, PET-OMat and PET-OMATPES, relaxation in each (30 atoms): 50 s on 4 vCPUs (AMD EPYC)", "time_is_shared_with": ["PET-MAD", "PET-OMATPES", "PET-OMat"]}, {"method": "PET-MAD (a learned potential that was trained on r²SCAN), at its own relaxed structure and not DFT's", "program": "UPET 0.3.1; MACE 0.3.16; ASE 3.30", "values": {"formation energy": -2.969}, "minus_measured": {"formation energy": 0.1}, "vCPU_hours": 0.58, "longest_run": "The learned potentials MACE-MPA-0, PET-MAD, PET-OMat and PET-OMATPES, relaxation in each (30 atoms): 50 s on 4 vCPUs (AMD EPYC)", "time_is_shared_with": ["PET-OMATPES", "PET-OMat", "MACE-MPA-0"]}, {"method": "PET-OMat (a learned potential that was trained on PBE), at its own relaxed structure and not DFT's", "program": "UPET 0.3.1; MACE 0.3.16; ASE 3.30", "values": {"formation energy": -2.755}, "minus_measured": {"formation energy": 0.314}, "vCPU_hours": 0.58, "longest_run": "The learned potentials MACE-MPA-0, PET-MAD, PET-OMat and PET-OMATPES, relaxation in each (30 atoms): 50 s on 4 vCPUs (AMD EPYC)", "time_is_shared_with": ["PET-MAD", "PET-OMATPES", "MACE-MPA-0"]}, {"method": "PET-OMATPES (a learned potential that was trained on r²SCAN), at its own relaxed structure and not DFT's", "program": "UPET 0.3.1; MACE 0.3.16; ASE 3.30", "values": {"formation energy": -2.98}, "minus_measured": {"formation energy": 0.089}, "vCPU_hours": 0.58, "longest_run": "The learned potentials MACE-MPA-0, PET-MAD, PET-OMat and PET-OMATPES, relaxation in each (30 atoms): 50 s on 4 vCPUs (AMD EPYC)", "time_is_shared_with": ["PET-MAD", "PET-OMat", "MACE-MPA-0"]}], "the local density approximation": [{"method": "LDA", "program": "our DFT code", "notes": ["Its PAW files were made for PBE, and in tests two programs' LDA formation energies typically differed by 0.01 eV per atom, and by 0.02 in oxides."], "values": {"formation energy": -3.037}, "minus_measured": {"formation energy": 0.032}, "vCPU_hours": 0.027, "longest_run": "Our DFT code, LDA relaxation (12 atoms, 84 k-points, 6 steps): 6 s on 4 vCPUs (AMD EPYC)"}], "GGAs": [{"method": "BLYP", "program": "our DFT code", "values": {"formation energy": -2.899}, "minus_measured": {"formation energy": 0.17}, "vCPU_hours": 0.031, "longest_run": "Our DFT code, BLYP relaxation (12 atoms, 84 k-points, 8 steps): 8 s on 4 vCPUs (AMD EPYC)"}, {"method": "PBE", "program": "VASP 6.6.1", "values": {"formation energy": -2.736}, "minus_measured": {"formation energy": 0.333}}, {"method": "PBE", "program": "our DFT code", "values": {"formation energy": -2.733}, "minus_measured": {"formation energy": 0.336}, "vCPU_hours": 0.031, "longest_run": "Our DFT code, PBE relaxation (12 atoms, 84 k-points, 8 steps): 8 s on 4 vCPUs (AMD EPYC)"}, {"method": "PBEsol", "program": "our DFT code", "values": {"formation energy": -2.795}, "minus_measured": {"formation energy": 0.274}, "vCPU_hours": 0.028, "longest_run": "Our DFT code, PBEsol relaxation (12 atoms, 84 k-points, 7 steps): 6 s on 4 vCPUs (AMD EPYC)"}, {"method": "PBEsol", "program": "VASP 6.6.1", "values": {"formation energy": -2.802}, "minus_measured": {"formation energy": 0.267}}, {"method": "revPBE", "program": "our DFT code", "values": {"formation energy": -2.599}, "minus_measured": {"formation energy": 0.47}, "vCPU_hours": 0.031, "longest_run": "Our DFT code, revPBE relaxation (12 atoms, 84 k-points, 8 steps): 8 s on 4 vCPUs (AMD EPYC)"}, {"method": "RPBE", "program": "our DFT code", "values": {"formation energy": -2.589}, "minus_measured": {"formation energy": 0.48}, "vCPU_hours": 0.03, "longest_run": "Our DFT code, RPBE relaxation (12 atoms, 84 k-points, 8 steps): 7 s on 4 vCPUs (AMD EPYC)"}], "GGAs with dispersion forces": [{"method": "BEEF-vdW", "program": "VASP 6.6.1", "values": {"formation energy": -2.773}, "minus_measured": {"formation energy": 0.296}}, {"method": "optB86b-vdW", "program": "VASP 6.6.1", "values": {"formation energy": -2.906}, "minus_measured": {"formation energy": 0.163}}, {"method": "optB88-vdW", "program": "VASP 6.6.1", "values": {"formation energy": -2.999}, "minus_measured": {"formation energy": 0.07}}, {"method": "PBE+D3", "program": "our DFT code", "values": {"formation energy": -2.828}, "minus_measured": {"formation energy": 0.241}, "vCPU_hours": 0.029, "longest_run": "Our DFT code, PBE+D3 relaxation (12 atoms, 84 k-points, 7 steps): 6 s on 4 vCPUs (AMD EPYC)"}, {"method": "rev-vdW-DF2", "program": "VASP 6.6.1", "values": {"formation energy": -2.899}, "minus_measured": {"formation energy": 0.17}}, {"method": "revPBE+D3", "program": "our DFT code", "values": {"formation energy": -2.787}, "minus_measured": {"formation energy": 0.282}, "vCPU_hours": 0.03, "longest_run": "Our DFT code, revPBE+D3 relaxation (12 atoms, 84 k-points, 7 steps): 6 s on 4 vCPUs (AMD EPYC)"}, {"method": "rVV10", "program": "VASP 6.6.1", "values": {"formation energy": -2.924}, "minus_measured": {"formation energy": 0.145}}, {"method": "vdW-DF-cx", "program": "VASP 6.6.1", "values": {"formation energy": -2.845}, "minus_measured": {"formation energy": 0.224}}, {"method": "vdW-DF2", "program": "VASP 6.6.1", "values": {"formation energy": -3.074}, "minus_measured": {"formation energy": -0.005}}, {"method": "vdW-DF3-opt2", "program": "VASP 6.6.1", "values": {"formation energy": -2.93}, "minus_measured": {"formation energy": 0.139}}, {"method": "BEEF-vdW, with its ensemble's spread", "program": "VASP 6.6.1", "relaxed_again_from": "r²SCAN", "uncertainty_of_the_calculation": {"formation energy": 0.27}, "values": {"formation energy": -2.773}, "minus_measured": {"formation energy": 0.296}}], "meta-GGAs": [{"method": "LAK", "program": "VASP 6.6.1", "values": {"formation energy": -2.96}, "minus_measured": {"formation energy": 0.109}}, {"method": "MS2", "program": "VASP 6.6.1", "values": {"formation energy": -2.814}, "minus_measured": {"formation energy": 0.255}}, {"method": "r²SCAN", "program": "our DFT code", "notes": ["Its formation energy is from bcc Li (space group Im-3m), ω-Zr (space group P6/mmm, lower in r²SCAN than its usual form) and O₂ molecules."], "values": {"formation energy": -2.957, "cohesive energy": 5.85}, "minus_measured": {"formation energy": 0.112, "cohesive energy": -0.1}, "vCPU_hours": 0.07, "longest_run": "Our DFT code, r²SCAN single point (12 atoms, 288 k-points): 14 s on 4 vCPUs (AMD EPYC)"}, {"method": "r²SCAN", "program": "VASP 6.6.1", "notes": ["Its formation energy is from bcc Li (space group Im-3m), ω-Zr (space group P6/mmm, lower in r²SCAN than its usual form) and O₂ molecules."], "values": {"formation energy": -2.968, "cohesive energy": 5.84}, "minus_measured": {"formation energy": 0.101, "cohesive energy": -0.11}}, {"method": "r²SCAN", "program": "ABINIT 10.8.3", "notes": ["Its formation energy is from bcc Li (space group Im-3m), ω-Zr (space group P6/mmm, lower in r²SCAN than its usual form) and O₂ molecules.", "With this program's PAW files, the formation energies of some oxides, nitrides and fluorides lay 0.04 to 0.07 eV per atom from another program's in tests."], "values": {"formation energy": -2.96}, "minus_measured": {"formation energy": 0.109}}, {"method": "r²SCAN+D3", "program": "our DFT code", "values": {"formation energy": -3.006}, "minus_measured": {"formation energy": 0.063}, "vCPU_hours": 0.11, "longest_run": "Our DFT code, r²SCAN+D3 single point with band energies (12 atoms, 84 k-points, bands at 150 k-points): 19 s on 16 vCPUs (Intel Xeon)"}, {"method": "r²SCAN+D4", "program": "our DFT code", "values": {"formation energy": -2.996}, "minus_measured": {"formation energy": 0.073}, "vCPU_hours": 0.062, "longest_run": "Our DFT code, r²SCAN+D4 relaxation (12 atoms, 84 k-points, 7 steps): 11 s on 4 vCPUs (AMD EPYC)"}, {"method": "r²SCAN+rVV10", "program": "our DFT code", "values": {"formation energy": -2.995, "cohesive energy": 5.96}, "minus_measured": {"formation energy": 0.074, "cohesive energy": 0.01}, "vCPU_hours": 0.14, "longest_run": "Our DFT code, r²SCAN+rVV10 single point with band energies (12 atoms, 84 k-points, bands at 150 k-points): 11 s on 16 vCPUs (Intel Xeon)", "notes_on_the_results": {"notes": ["Its formation energy is from bcc Li (space group Im-3m), ω-Zr (space group P6/mmm, lower in r²SCAN+rVV10 than its usual form) and O₂ molecules."]}}, {"method": "SCAN", "program": "VASP 6.6.1", "values": {"formation energy": -2.996}, "minus_measured": {"formation energy": 0.073}}], "hybrid functionals": [{"method": "B3LYP", "program": "our DFT code", "values": {"formation energy": -3.025}, "minus_measured": {"formation energy": 0.044}, "vCPU_hours": 0.33, "longest_run": "Our DFT code, B3LYP relaxation (12 atoms, 3×3×3 k-mesh, 7 steps): 31 s on 16 vCPUs (Intel Xeon)"}, {"method": "HSE06", "program": "our DFT code", "values": {"formation energy": -2.84}, "minus_measured": {"formation energy": 0.229}, "vCPU_hours": 0.21, "longest_run": "Our DFT code, HSE06 relaxation (12 atoms, 3×3×3 k-mesh, 6 steps): 19 s on 16 vCPUs (Intel Xeon)"}, {"method": "HSE06", "program": "VASP 6.6.1", "values": {"formation energy": -2.845}, "minus_measured": {"formation energy": 0.224}}, {"method": "HSE06+D3", "program": "our DFT code", "values": {"formation energy": -2.935}, "minus_measured": {"formation energy": 0.134}, "vCPU_hours": 0.3, "longest_run": "Our DFT code, HSE06+D3 relaxation (12 atoms, 3×3×3 k-mesh, 7 steps): 20 s on 16 vCPUs (Intel Xeon)"}, {"method": "HSEsol", "program": "our DFT code", "values": {"formation energy": -2.904}, "minus_measured": {"formation energy": 0.165}, "vCPU_hours": 0.44, "longest_run": "Our DFT code, HSEsol relaxation (12 atoms, 3×3×3 k-mesh, 5 steps): 49 s on 16 vCPUs (Intel Xeon)"}, {"method": "PBE0", "program": "our DFT code", "values": {"formation energy": -2.855}, "minus_measured": {"formation energy": 0.214}, "vCPU_hours": 0.33, "longest_run": "Our DFT code, PBE0 relaxation (12 atoms, 3×3×3 k-mesh, 6 steps): 32 s on 16 vCPUs (Intel Xeon)"}, {"method": "r²SCAN0", "program": "our DFT code", "values": {"formation energy": -3.008}, "minus_measured": {"formation energy": 0.061}, "vCPU_hours": 0.25, "longest_run": "Our DFT code, r²SCAN0 single point with band energies (12 atoms, 60 k-points, bands at 3 k-points): 20 s on 16 vCPUs (Intel Xeon)"}, {"method": "r²SCANh", "program": "our DFT code", "values": {"formation energy": -2.979}, "minus_measured": {"formation energy": 0.09}, "vCPU_hours": 0.21, "longest_run": "Our DFT code, r²SCANh relaxation (12 atoms, 3×3×3 k-mesh, 6 steps): 19 s on 16 vCPUs (Intel Xeon)"}], "the RPA": [{"method": "RPA", "program": "VASP 6.6.1", "structure_from": "r²SCAN", "qualified_as": {"formation energy": "from hcp Zr"}, "uncertainty_of_the_calculation": {"formation energy": 0.03, "cohesive energy": 0.06}, "notes": ["The RPA's orbitals, r²SCAN's and not PBEsol's, were chosen here partly because they matched measured energies and volumes slightly better, in tests that may have included this crystal."], "values": {"formation energy": -2.96, "cohesive energy": 5.65}, "minus_measured": {"formation energy": 0.11, "cohesive energy": -0.3}}], "quantum Monte Carlo and coupled clusters": [{"method": "AFQMC", "program": "Our DFT code; VASP 6.6.1", "structure_from": "r²SCAN", "uncertainty_of_the_calculation": {"cohesive energy": 0.09}, "notes": ["Our DFT code calculated the energy by auxiliary-field quantum Monte Carlo (AFQMC) for the structure that r²SCAN relaxed, in a supercell of 12 atoms at one k-point, with a basis made from PBEsol's orbitals. VASP carried it to the infinite crystal by the random-phase approximation (RPA) on Hartree–Fock orbitals."], "values": {"cohesive energy": 5.95}, "minus_measured": {"cohesive energy": 0.0}}, {"method": "diffusion Monte Carlo", "program": "QMCPACK 4.4.0; Quantum ESPRESSO 7.5", "structure_from": "r²SCAN", "uncertainty_of_the_calculation": {"cohesive energy": 0.08}, "values": {"cohesive energy": 5.97}, "minus_measured": {"cohesive energy": 0.02}}]}, "without_a_value": [{"methods": ["AM05 in VASP"], "why": "It gave no result. The electrons did not reach self-consistency."}, {"methods": ["revTPSS in VASP"], "why": "Our set-up doesn't run it."}, {"methods": ["r²SCAN-L in VASP"], "why": "Our set-up doesn't run it."}, {"methods": ["OFR2 in VASP"], "why": "Our set-up doesn't run it."}]}